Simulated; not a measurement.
{"formula": "PbO", "space_group": "P4/nmm", "property": "permittivity and refractive index", "units": {}, "notes": ["An index that is measured with visible or near-infrared light lies above its long-wavelength limit, and the more so the nearer the light is to the gap.", "The starting structure is a measured one from the Crystallography Open Database, with 4 atoms in the primitive cell.", "A method without structure_from relaxed the crystal itself. Its time sums all of its runs on this crystal, with any search of magnetic orders. A method with structure_from starts from that ground state, whose runs its time leaves out, and so does one with relaxed_again_from, which then relaxes the crystal by its own method. Runs on elements and free atoms, which many crystals share, are mostly left out too. Machines differ, so like runs' times can differ severalfold. K-points are counted before symmetry."], "caution": "Some of these results are doubtful; see the notes after them.", "measured": [{"quantity": "refractive index along c", "value": 2.535, "conditions": "for light of 671 nm polarised along c", "source": "quoted by Fleischer et al., U.S. Geological Survey Bulletin 1627, 1984"}, {"quantity": "refractive index in the basal plane", "value": 2.665, "conditions": "for light of 671 nm polarised in the basal plane", "source": "quoted by Fleischer et al., U.S. Geological Survey Bulletin 1627, 1984"}], "calculated": {"the local density approximation": [{"method": "LDA, of the electrons alone, at long wavelengths", "program": "our DFT code", "structure_from": "LDA", "calculation": "the dielectric response", "qualified_as": {"refractive index along c": "not at the measured wavelength", "refractive index in the basal plane": "not at the measured wavelength"}, "values": {"refractive index along c": 2.53, "refractive index in the basal plane": 2.65}, "vCPU_hours": 0.023, "longest_run": "Our DFT code, LDA DFPT Γ-point phonons, permittivity and Born charges with their ground state (4 atoms, 192 k-points, 384-point k-mesh for the field's response in a reduced basis, 1,440-point k-mesh for the sum of the electric susceptibility): 21 s on 4 vCPUs (AMD EPYC)"}], "GGAs": [{"method": "BLYP, of the electrons alone, at long wavelengths", "program": "our DFT code", "structure_from": "BLYP", "calculation": "the dielectric response", "qualified_as": {"refractive index along c": "not at the measured wavelength", "refractive index in the basal plane": "not at the measured wavelength"}, "caution": "Some of these results are doubtful; see the notes after them.", "values": {"refractive index along c": 1.32, "refractive index in the basal plane": 1.76}, "vCPU_hours": 0.04, "longest_run": "Our DFT code, BLYP DFPT Γ-point phonons, permittivity and Born charges with their ground state (4 atoms, 100 k-points, 400-point k-mesh for the field's response in a reduced basis, 1,176-point k-mesh for the sum of the electric susceptibility, cell with vacuum): 36 s on 4 vCPUs (AMD EPYC)"}, {"method": "PBE, of the electrons alone, at long wavelengths", "program": "our DFT code", "structure_from": "PBE", "calculation": "the dielectric response", "qualified_as": {"refractive index along c": "not at the measured wavelength", "refractive index in the basal plane": "not at the measured wavelength"}, "values": {"refractive index along c": 2.29, "refractive index in the basal plane": 2.39}, "vCPU_hours": 0.022, "longest_run": "Our DFT code, PBE DFPT Γ-point phonons, permittivity and Born charges with their ground state (4 atoms, 150 k-points, 600-point k-mesh for the field's response in a reduced basis, 1,152-point k-mesh for the sum of the electric susceptibility): 20 s on 4 vCPUs (AMD EPYC)"}, {"method": "PBEsol, of the electrons alone, at long wavelengths", "program": "our DFT code", "structure_from": "PBEsol", "calculation": "the dielectric response", "qualified_as": {"refractive index along c": "not at the measured wavelength", "refractive index in the basal plane": "not at the measured wavelength"}, "values": {"refractive index along c": 2.48, "refractive index in the basal plane": 2.59}, "vCPU_hours": 0.079, "longest_run": "Our DFT code, PBEsol DFPT Γ-point phonons, permittivity and Born charges with their ground state (4 atoms, 192 k-points, 384-point k-mesh for the field's response in a reduced basis, 1,440-point k-mesh for the sum of the electric susceptibility): 71 s on 4 vCPUs (Intel Xeon)"}, {"method": "revPBE, of the electrons alone, at long wavelengths", "program": "our DFT code", "structure_from": "revPBE", "calculation": "the dielectric response", "qualified_as": {"refractive index along c": "not at the measured wavelength", "refractive index in the basal plane": "not at the measured wavelength"}, "caution": "Some of these results are doubtful; see the notes after them.", "values": {"refractive index along c": 1.51, "refractive index in the basal plane": 1.93}, "vCPU_hours": 0.032, "longest_run": "Our DFT code, revPBE DFPT Γ-point phonons, permittivity and Born charges with their ground state (4 atoms, 100 k-points, 400-point k-mesh for the field's response in a reduced basis, 1,176-point k-mesh for the sum of the electric susceptibility): 29 s on 4 vCPUs (AMD EPYC)"}, {"method": "RPBE, of the electrons alone, at long wavelengths", "program": "our DFT code", "structure_from": "RPBE", "calculation": "the dielectric response", "qualified_as": {"refractive index along c": "not at the measured wavelength", "refractive index in the basal plane": "not at the measured wavelength"}, "caution": "Some of these results are doubtful; see the notes after them.", "values": {"refractive index along c": 1.65, "refractive index in the basal plane": 2.02}, "vCPU_hours": 0.038, "longest_run": "Our DFT code, RPBE DFPT Γ-point phonons, permittivity and Born charges with their ground state (4 atoms, 128 k-points, 128-point k-mesh for the field's response in a reduced basis, 576-point k-mesh for the sum of the electric susceptibility): 34 s on 4 vCPUs (AMD EPYC)"}], "GGAs with dispersion forces": [{"method": "PBE+D3, of the electrons alone, at long wavelengths", "program": "our DFT code", "structure_from": "PBE+D3", "calculation": "the dielectric response", "qualified_as": {"refractive index along c": "not at the measured wavelength", "refractive index in the basal plane": "not at the measured wavelength"}, "values": {"refractive index along c": 2.47, "refractive index in the basal plane": 2.61}, "vCPU_hours": 0.032, "longest_run": "Our DFT code, PBE+D3 DFPT Γ-point phonons, permittivity and Born charges with their ground state (4 atoms, 192 k-points, 384-point k-mesh for the field's response in a reduced basis, 1,440-point k-mesh for the sum of the electric susceptibility): 29 s on 4 vCPUs (AMD EPYC)"}, {"method": "revPBE+D3, of the electrons alone, at long wavelengths", "program": "our DFT code", "structure_from": "revPBE+D3", "calculation": "the dielectric response", "qualified_as": {"refractive index along c": "not at the measured wavelength", "refractive index in the basal plane": "not at the measured wavelength"}, "values": {"refractive index along c": 2.49, "refractive index in the basal plane": 2.65}, "vCPU_hours": 0.028, "longest_run": "Our DFT code, revPBE+D3 DFPT Γ-point phonons, permittivity and Born charges with their ground state (4 atoms, 192 k-points, 384-point k-mesh for the field's response in a reduced basis, 1,440-point k-mesh for the sum of the electric susceptibility): 25 s on 4 vCPUs (AMD EPYC)"}], "meta-GGAs": [{"method": "r²SCAN+D3, of the electrons alone, at long wavelengths", "program": "our DFT code", "structure_from": "r²SCAN+D3", "calculation": "the dielectric response", "qualified_as": {"refractive index along c": "not at the measured wavelength", "refractive index in the basal plane": "not at the measured wavelength"}, "values": {"refractive index along c": 2.37, "refractive index in the basal plane": 2.47}, "vCPU_hours": 0.062, "longest_run": "Our DFT code, r²SCAN+D3 DFPT Γ-point phonons, permittivity and Born charges with their ground state (4 atoms, 192 k-points, 384-point k-mesh for the field's response in a reduced basis, 1,440-point k-mesh for the sum of the electric susceptibility): 56 s on 4 vCPUs (AMD EPYC)"}, {"method": "r²SCAN+rVV10, of the electrons alone, at long wavelengths", "program": "VASP 6.6.1", "structure_from": "r²SCAN+rVV10", "calculation": "the dielectric response", "qualified_as": {"refractive index along c": "not at the measured wavelength", "refractive index in the basal plane": "not at the measured wavelength"}, "notes": ["VASP calculated the response to a field from finite fields, and the vibrations at Γ from displacements in r²SCAN+rVV10, for the crystal as our DFT code relaxed it."], "values": {"refractive index along c": 2.4, "refractive index in the basal plane": 2.51}}, {"method": "r²SCAN, of the electrons alone, at long wavelengths", "program": "our DFT code", "structure_from": "r²SCAN+rVV10", "calculation": "the dielectric response", "qualified_as": {"refractive index along c": "not at the measured wavelength", "refractive index in the basal plane": "not at the measured wavelength"}, "values": {"refractive index along c": 2.38, "refractive index in the basal plane": 2.49}, "vCPU_hours": 0.089, "longest_run": "Our DFT code, r²SCAN+rVV10 finite-difference Γ-point phonons with their ground state (4 atoms, 192 k-points): 45 s on 4 vCPUs (Intel Xeon)"}, {"method": "r²SCAN, of the electrons alone, at long wavelengths", "program": "our DFT code", "structure_from": "r²SCAN", "calculation": "the dielectric response", "qualified_as": {"refractive index along c": "not at the measured wavelength", "refractive index in the basal plane": "not at the measured wavelength"}, "values": {"refractive index along c": 2.3, "refractive index in the basal plane": 2.38}, "vCPU_hours": 0.054, "longest_run": "Our DFT code, r²SCAN DFPT Γ-point phonons, permittivity and Born charges with their ground state (4 atoms, 245 k-points, 384-point k-mesh for the field's response in a reduced basis, 1,152-point k-mesh for the sum of the electric susceptibility): 49 s on 4 vCPUs (AMD EPYC)"}, {"method": "r²SCAN, of the electrons alone, at long wavelengths", "program": "our DFT code", "structure_from": "r²SCAN+D4", "calculation": "the dielectric response", "qualified_as": {"refractive index along c": "not at the measured wavelength", "refractive index in the basal plane": "not at the measured wavelength"}, "values": {"refractive index along c": 2.35, "refractive index in the basal plane": 2.45}, "vCPU_hours": 0.054, "longest_run": "Our DFT code, r²SCAN DFPT permittivity and Born charges with their ground state (4 atoms, 192 k-points, 384-point k-mesh for the field's response in a reduced basis, 1,152-point k-mesh for the sum of the electric susceptibility): 36 s on 4 vCPUs (AMD EPYC)"}], "hybrid functionals": [{"method": "B3LYP, of the electrons alone, at long wavelengths", "program": "our DFT code", "structure_from": "B3LYP", "calculation": "the dielectric response", "qualified_as": {"refractive index along c": "not at the measured wavelength", "refractive index in the basal plane": "not at the measured wavelength"}, "caution": "Some of these results are doubtful; see the notes after them.", "values": {"refractive index along c": 1.81, "refractive index in the basal plane": 2.03}, "vCPU_hours": 0.87, "longest_run": "Our DFT code, B3LYP DFPT Γ-point phonons with their ground state (4 atoms, 128 k-points): 2.1 min on 16 vCPUs (Intel Xeon)", "notes_on_the_results": {"notes": ["The field's k-mesh was a little too coarse. So the response is corrected by two thirds of the change that r²SCAN shows from that mesh to a converged one, since HSE06's electronic permittivity changed by about that share in our tests."]}}, {"method": "HSE06+D3, of the electrons alone, at long wavelengths", "program": "our DFT code", "structure_from": "HSE06+D3", "calculation": "the dielectric response", "qualified_as": {"refractive index along c": "not at the measured wavelength", "refractive index in the basal plane": "not at the measured wavelength"}, "values": {"refractive index along c": 2.36, "refractive index in the basal plane": 2.47}, "vCPU_hours": 3.9, "longest_run": "Our DFT code, HSE06 DFPT permittivity and Born charges with their ground state (4 atoms, 64 k-points, 64-point k-mesh for the field's response in a reduced basis, 768-point k-mesh for the sum of the electric susceptibility, 3×3×3 k-mesh for the exact exchange in that response): 5.7 min on 32 vCPUs (Intel Xeon)"}, {"method": "HSE06, of the electrons alone, at long wavelengths", "program": "our DFT code", "structure_from": "HSE06", "calculation": "the dielectric response", "qualified_as": {"refractive index along c": "not at the measured wavelength", "refractive index in the basal plane": "not at the measured wavelength"}, "values": {"refractive index along c": 2.16, "refractive index in the basal plane": 2.23}, "vCPU_hours": 3.1, "longest_run": "Our DFT code, HSE06 DFPT permittivity and Born charges with their ground state (4 atoms, 64 k-points, 64-point k-mesh for the field's response in a reduced basis, 768-point k-mesh for the sum of the electric susceptibility, 3×3×3 k-mesh for the exact exchange in that response): 4.5 min on 32 vCPUs (Intel Xeon)"}, {"method": "HSEsol, of the electrons alone, at long wavelengths", "program": "our DFT code", "structure_from": "HSEsol", "calculation": "the dielectric response", "qualified_as": {"refractive index along c": "not at the measured wavelength", "refractive index in the basal plane": "not at the measured wavelength"}, "values": {"refractive index along c": 2.3, "refractive index in the basal plane": 2.36}, "vCPU_hours": 3.8, "longest_run": "Our DFT code, HSEsol DFPT permittivity and Born charges with their ground state (4 atoms, 64 k-points, 64-point k-mesh for the field's response in a reduced basis, 768-point k-mesh for the sum of the electric susceptibility, 3×3×3 k-mesh for the exact exchange in that response): 6.0 min on 32 vCPUs (AMD EPYC)"}, {"method": "PBE0, of the electrons alone, at long wavelengths", "program": "our DFT code", "structure_from": "PBE0", "calculation": "the dielectric response", "qualified_as": {"refractive index along c": "not at the measured wavelength", "refractive index in the basal plane": "not at the measured wavelength"}, "values": {"refractive index along c": 2.17, "refractive index in the basal plane": 2.24}, "vCPU_hours": 3.2, "longest_run": "Our DFT code, PBE0 DFPT permittivity and Born charges with their ground state (4 atoms, 245 k-points): 5.8 min on 16 vCPUs (Intel Xeon)"}, {"method": "r²SCAN0, of the electrons alone, at long wavelengths", "program": "our DFT code", "structure_from": "r²SCAN0", "calculation": "the dielectric response", "qualified_as": {"refractive index along c": "not at the measured wavelength", "refractive index in the basal plane": "not at the measured wavelength"}, "values": {"refractive index along c": 2.17, "refractive index in the basal plane": 2.23}, "vCPU_hours": 1.5, "longest_run": "Our DFT code, r²SCAN0 DFPT permittivity and Born charges with their ground state (4 atoms, 245 k-points): 3.4 min on 16 vCPUs (Intel Xeon)"}, {"method": "r²SCANh, of the electrons alone, at long wavelengths", "program": "our DFT code", "structure_from": "r²SCANh", "calculation": "the dielectric response", "qualified_as": {"refractive index along c": "not at the measured wavelength", "refractive index in the basal plane": "not at the measured wavelength"}, "values": {"refractive index along c": 2.24, "refractive index in the basal plane": 2.31}, "vCPU_hours": 1.4, "longest_run": "Our DFT code, r²SCANh DFPT permittivity and Born charges with their ground state (4 atoms, 216 k-points): 2.5 min on 16 vCPUs (AMD EPYC)"}]}, "notes_on_the_results": {"notes_on_several_methods": [{"methods": ["BLYP, of the electrons alone, at long wavelengths", "revPBE, of the electrons alone, at long wavelengths", "RPBE, of the electrons alone, at long wavelengths", "B3LYP, of the electrons alone, at long wavelengths"], "note": "Its relaxation moved far from the starting structure, so its bonding may differ from the real crystal's."}, {"methods": ["BLYP, of the electrons alone, at long wavelengths", "revPBE, of the electrons alone, at long wavelengths", "RPBE, of the electrons alone, at long wavelengths", "B3LYP, of the electrons alone, at long wavelengths"], "note": "Its layers, chains or molecules are all but unbound in this functional, so its volume probably depends on where the relaxation stopped."}]}}